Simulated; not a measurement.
{"formula": "BaCrO4", "space_group": "Pnma", "property": "formation and cohesive energy", "units": {"formation energy": "eV per atom", "cohesive energy": "eV per atom"}, "notes": ["A measured enthalpy of formation is usually for about 298 K, and from the elements in their standard states. It includes zero-point motion and the heat that the compound and its elements take up from 0 K, which a calculated formation energy leaves out.", "The starting structure is a calculated one from the Materials Project, with 24 atoms in the primitive cell.", "The ground states with a U are in PBE+U (U = 2.8 eV on Cr).", "A method without structure_from relaxed the crystal itself. Its time sums all of its runs on this crystal, with any search of magnetic orders. A method with structure_from starts from that ground state, whose runs its time leaves out, and so does one with relaxed_again_from, which then relaxes the crystal by its own method. Runs on elements and free atoms, which many crystals share, are mostly left out too. Machines differ, so like runs' times can differ severalfold. K-points are counted before symmetry."], "measured": [{"quantity": "enthalpy of formation", "value": -2.498, "conditions": "taken here to be of the form with space group Pnma", "source": "quoted from Dean, Lange's Handbook of Chemistry, 1979"}, {"quantity": "cohesive energy", "value": 5.23, "conditions": "as an enthalpy, which we made from the first enthalpy of formation above and the elements' measured enthalpies of atomisation at 298 K", "source": "for the elements, McBride et al., NASA Glenn Coefficients for Calculating Thermodynamic Properties of Individual Species, 2002; Cox et al., CODATA Key Values for Thermodynamics, 1989", "remark": "Vibrations, and the free atoms' spin–orbit coupling, usually put such a value below the cohesive energy that is calculated without them, most of all with light or with heavy elements."}], "calculated": {"the local density approximation": [{"method": "LDA", "program": "our DFT code", "notes": ["Its PAW files were made for PBE, and in tests two programs' LDA formation energies typically differed by 0.01 eV per atom, and by 0.02 in oxides."], "values": {"formation energy": -2.703}, "minus_measured": {"formation energy": -0.205}, "vCPU_hours": 0.28, "longest_run": "Our DFT code, LDA relaxation (24 atoms, 24 k-points, 13 steps): 2.1 min on 4 vCPUs (Intel Xeon)"}], "GGAs": [{"method": "BLYP", "program": "our DFT code", "values": {"formation energy": -2.589}, "minus_measured": {"formation energy": -0.091}, "vCPU_hours": 0.27, "longest_run": "Our DFT code, BLYP relaxation (24 atoms, 24 k-points, 10 steps): 1.9 min on 4 vCPUs (Intel Xeon)"}, {"method": "PBE", "program": "VASP 6.6.1", "values": {"formation energy": -2.447}, "minus_measured": {"formation energy": 0.051}}, {"method": "PBE", "program": "our DFT code", "values": {"formation energy": -2.445}, "minus_measured": {"formation energy": 0.053}, "vCPU_hours": 0.24, "longest_run": "Our DFT code, PBE relaxation (24 atoms, 24 k-points, 8 steps): 89 s on 4 vCPUs (Intel Xeon)"}, {"method": "PBEsol", "program": "our DFT code", "values": {"formation energy": -2.477}, "minus_measured": {"formation energy": 0.021}, "vCPU_hours": 0.26, "longest_run": "Our DFT code, PBEsol relaxation (24 atoms, 24 k-points, 11 steps): 1.9 min on 4 vCPUs (Intel Xeon)"}, {"method": "PBEsol", "program": "VASP 6.6.1", "values": {"formation energy": -2.485}, "minus_measured": {"formation energy": 0.013}}, {"method": "revPBE", "program": "our DFT code", "values": {"formation energy": -2.328}, "minus_measured": {"formation energy": 0.17}, "vCPU_hours": 0.24, "longest_run": "Our DFT code, revPBE relaxation (24 atoms, 24 k-points, 8 steps): 84 s on 4 vCPUs (Intel Xeon)"}, {"method": "RPBE", "program": "our DFT code", "values": {"formation energy": -2.332}, "minus_measured": {"formation energy": 0.166}, "vCPU_hours": 0.24, "longest_run": "Our DFT code, RPBE relaxation (24 atoms, 24 k-points, 8 steps): 85 s on 4 vCPUs (Intel Xeon)"}], "GGAs with dispersion forces": [{"method": "BEEF-vdW", "program": "VASP 6.6.1", "values": {"formation energy": -2.492}, "minus_measured": {"formation energy": 0.006}}, {"method": "optB86b-vdW", "program": "VASP 6.6.1", "values": {"formation energy": -2.606}, "minus_measured": {"formation energy": -0.108}}, {"method": "optB88-vdW", "program": "VASP 6.6.1", "values": {"formation energy": -2.69}, "minus_measured": {"formation energy": -0.192}}, {"method": "PBE+D3", "program": "our DFT code", "values": {"formation energy": -2.478}, "minus_measured": {"formation energy": 0.02}, "vCPU_hours": 0.24, "longest_run": "Our DFT code, PBE+D3 relaxation (24 atoms, 24 k-points, 7 steps): 70 s on 4 vCPUs (Intel Xeon)"}, {"method": "rev-vdW-DF2", "program": "VASP 6.6.1", "values": {"formation energy": -2.592}, "minus_measured": {"formation energy": -0.094}}, {"method": "revPBE+D3", "program": "our DFT code", "values": {"formation energy": -2.386}, "minus_measured": {"formation energy": 0.112}, "vCPU_hours": 0.34, "longest_run": "Our DFT code, revPBE+D3 relaxation (24 atoms, 24 k-points, 8 steps): 89 s on 4 vCPUs (Intel Xeon)"}, {"method": "rVV10", "program": "VASP 6.6.1", "values": {"formation energy": -2.627}, "minus_measured": {"formation energy": -0.129}}, {"method": "vdW-DF-cx", "program": "VASP 6.6.1", "values": {"formation energy": -2.539}, "minus_measured": {"formation energy": -0.041}}, {"method": "vdW-DF2", "program": "VASP 6.6.1", "values": {"formation energy": -2.781}, "minus_measured": {"formation energy": -0.283}}, {"method": "vdW-DF3-opt2", "program": "VASP 6.6.1", "values": {"formation energy": -2.622}, "minus_measured": {"formation energy": -0.124}}], "meta-GGAs": [{"method": "LAK", "program": "VASP 6.6.1", "values": {"formation energy": -2.598}, "minus_measured": {"formation energy": -0.1}}, {"method": "MS2", "program": "VASP 6.6.1", "values": {"formation energy": -2.446}, "minus_measured": {"formation energy": 0.052}}, {"method": "revTPSS", "program": "VASP 6.6.1", "notes": ["In our tests this functional took one or more elements, which it isn't run on, to energies that seem too low by over 0.1 eV per atom. A compound could do the same."], "values": {"formation energy": -2.387}, "minus_measured": {"formation energy": 0.111}}, {"method": "r²SCAN", "program": "our DFT code", "values": {"formation energy": -2.583, "cohesive energy": 5.4}, "minus_measured": {"formation energy": -0.085, "cohesive energy": 0.17}, "vCPU_hours": 0.32, "longest_run": "Our DFT code, r²SCAN single point (24 atoms, 24 k-points, spin-polarised): 93 s on 4 vCPUs (Intel Xeon)"}, {"method": "r²SCAN", "program": "VASP 6.6.1", "values": {"formation energy": -2.592, "cohesive energy": 5.38}, "minus_measured": {"formation energy": -0.094, "cohesive energy": 0.15}}, {"method": "r²SCAN", "program": "ABINIT 10.8.3", "notes": ["With this program's PAW files, the formation energies of some oxides, nitrides and fluorides lay 0.04 to 0.07 eV per atom from another program's in tests."], "values": {"formation energy": -2.554}, "minus_measured": {"formation energy": -0.056}}, {"method": "r²SCAN+D3", "program": "our DFT code", "values": {"formation energy": -2.606}, "minus_measured": {"formation energy": -0.108}, "vCPU_hours": 0.41, "longest_run": "Our DFT code, r²SCAN+D3 single point (24 atoms, 24 k-points, spin-polarised): 88 s on 4 vCPUs (Intel Xeon)"}, {"method": "r²SCAN+D4", "program": "our DFT code", "values": {"formation energy": -2.623}, "minus_measured": {"formation energy": -0.125}, "vCPU_hours": 0.39, "longest_run": "Our DFT code, r²SCAN+D4 single point (24 atoms, 24 k-points, spin-polarised): 92 s on 4 vCPUs (Intel Xeon)"}, {"method": "r²SCAN+rVV10", "program": "our DFT code", "values": {"formation energy": -2.627, "cohesive energy": 5.52}, "minus_measured": {"formation energy": -0.129, "cohesive energy": 0.29}, "vCPU_hours": 0.5, "longest_run": "Our DFT code, r²SCAN+rVV10 single point (24 atoms, 24 k-points, spin-polarised): 1.8 min on 4 vCPUs (Intel Xeon)"}, {"method": "SCAN", "program": "VASP 6.6.1", "values": {"formation energy": -2.615}, "minus_measured": {"formation energy": -0.117}}], "functionals with a Hubbard U": [{"method": "PBE+U", "program": "our DFT code", "is_fitted_to_such_measurements": true, "notes": ["The reference energies of O₂, F₂, Cl₂ and each metal with a U, and most values of U, were fitted to measured formation enthalpies, which may have included this crystal's."], "values": {"formation energy": -2.515}, "minus_measured": {"formation energy": -0.017}, "vCPU_hours": 0.35, "longest_run": "Our DFT code, PBE+U relaxation (24 atoms, 24 k-points, 8 steps): 2.0 min on 4 vCPUs (Intel Xeon)"}], "hybrid functionals": [{"method": "B3LYP", "program": "our DFT code", "values": {"formation energy": -2.482}, "minus_measured": {"formation energy": 0.016}, "vCPU_hours": 3.5, "longest_run": "Our DFT code, B3LYP relaxation (24 atoms, 12 k-points, 9 steps): 6.1 min on 16 vCPUs (AMD EPYC)"}, {"method": "HSE06", "program": "our DFT code", "values": {"formation energy": -2.247}, "minus_measured": {"formation energy": 0.251}, "vCPU_hours": 4.8, "longest_run": "Our DFT code, HSE06 relaxation (24 atoms, 12 k-points, 7 steps): 9.2 min on 16 vCPUs (Intel Xeon)"}, {"method": "HSE06+D3", "program": "our DFT code", "values": {"formation energy": -2.299}, "minus_measured": {"formation energy": 0.199}, "vCPU_hours": 3.4, "longest_run": "Our DFT code, HSE06+D3 relaxation (24 atoms, 12 k-points, 7 steps): 4.5 min on 16 vCPUs (AMD EPYC)"}, {"method": "HSEsol", "program": "our DFT code", "values": {"formation energy": -2.322}, "minus_measured": {"formation energy": 0.176}, "vCPU_hours": 2.8, "longest_run": "Our DFT code, HSEsol relaxation (24 atoms, 12 k-points, 8 steps): 4.0 min on 16 vCPUs (AMD EPYC)"}, {"method": "PBE0", "program": "our DFT code", "values": {"formation energy": -2.26}, "minus_measured": {"formation energy": 0.238}, "vCPU_hours": 3.4, "longest_run": "Our DFT code, PBE0 relaxation (24 atoms, 12 k-points, 7 steps): 5.0 min on 16 vCPUs (AMD EPYC)"}, {"method": "r²SCAN0", "program": "our DFT code", "values": {"formation energy": -2.302}, "minus_measured": {"formation energy": 0.196}, "vCPU_hours": 3.3, "longest_run": "Our DFT code, r²SCAN0 relaxation (24 atoms, 12 k-points, 7 steps): 4.4 min on 16 vCPUs (AMD EPYC)"}, {"method": "r²SCANh", "program": "our DFT code", "values": {"formation energy": -2.479}, "minus_measured": {"formation energy": 0.019}, "vCPU_hours": 2.2, "longest_run": "Our DFT code, r²SCANh relaxation (24 atoms, 12 k-points, 6 steps): 2.8 min on 16 vCPUs (AMD EPYC)"}]}, "without_a_value": [{"methods": ["AM05 in VASP"], "why": "It ran, and gave no value of this that we count. Its report says: Elemental O couldn't be calculated in AM05, so there is no formation energy."}, {"methods": ["r²SCAN-L in VASP"], "why": "Our set-up doesn't run it."}, {"methods": ["OFR2 in VASP"], "why": "Our set-up doesn't run it."}]}